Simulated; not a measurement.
{"formula": "NaIn(TeO3)2", "space_group": "Pbca", "property": "cell", "units": {"volume": "Å³ per atom", "a": "Å", "b": "Å", "c": "Å"}, "notes": ["The measured volume is a single paper's, mostly at room temperature, and other papers' can differ from it by 1 or 2%.", "A calculated cell leaves out zero-point and thermal expansion, unless its method names them.", "The starting structure is a measured one from the Crystallography Open Database, with 80 atoms in the primitive cell.", "A method without structure_from relaxed the crystal itself. Its time sums all of its runs on this crystal, with any search of magnetic orders. A method with structure_from starts from that ground state, whose runs its time leaves out, and so does one with relaxed_again_from, which then relaxes the crystal by its own method. Runs on elements and free atoms, which many crystals share, are mostly left out too. Machines differ, so like runs' times can differ severalfold. K-points are counted before symmetry."], "measured": [{"quantity": "volume", "value": 14.96, "conditions": "at 298 K", "source": "Bae et al., Inorganic Chemistry, 2014; COD 4341254"}, {"quantity": "a", "value": 8.265, "conditions": "at 298 K", "source": "Bae et al., Inorganic Chemistry, 2014; COD 4341254"}, {"quantity": "b", "value": 13.568, "conditions": "at 298 K", "source": "Bae et al., Inorganic Chemistry, 2014; COD 4341254"}, {"quantity": "c", "value": 10.673, "conditions": "at 298 K", "source": "Bae et al., Inorganic Chemistry, 2014; COD 4341254"}], "calculated": {"the local density approximation": [{"method": "LDA", "program": "our DFT code", "values": {"volume": 14.13, "a": 7.927, "b": 13.419, "c": 10.626}, "minus_measured": {"volume": -0.83, "a": -0.338, "b": -0.149, "c": -0.047}, "volume_above_measured_percent": -5.6, "vCPU_hours": 0.9, "longest_run": "Our DFT code, LDA single point (80 atoms, 12 k-points, spin-polarised): 52 s on 16 vCPUs (Intel Xeon)"}], "GGAs": [{"method": "AM05", "program": "VASP 6.6.1", "values": {"volume": 15.14, "a": 8.22, "b": 13.695, "c": 10.759}, "minus_measured": {"volume": 0.18, "a": -0.045, "b": 0.127, "c": 0.086}, "volume_above_measured_percent": 1.2}, {"method": "BLYP", "program": "our DFT code", "values": {"volume": 16.58, "a": 8.612, "b": 14.133, "c": 10.898}, "minus_measured": {"volume": 1.62, "a": 0.347, "b": 0.565, "c": 0.225}, "volume_above_measured_percent": 10.8, "vCPU_hours": 1.3, "longest_run": "Our DFT code, BLYP single point with band energies (80 atoms, 8 k-points, bands at 52 k-points): 2.2 min on 16 vCPUs (Intel Xeon)"}, {"method": "PBE", "program": "VASP 6.6.1", "values": {"volume": 15.76, "a": 8.403, "b": 13.874, "c": 10.816}, "minus_measured": {"volume": 0.8, "a": 0.138, "b": 0.306, "c": 0.143}, "volume_above_measured_percent": 5.4}, {"method": "PBE", "program": "our DFT code", "values": {"volume": 15.79, "a": 8.409, "b": 13.882, "c": 10.818}, "minus_measured": {"volume": 0.83, "a": 0.144, "b": 0.314, "c": 0.145}, "volume_above_measured_percent": 5.5, "vCPU_hours": 0.9, "longest_run": "Our DFT code, PBE single point with band energies (80 atoms, 12 k-points, bands at 52 k-points): 63 s on 16 vCPUs (Intel Xeon)"}, {"method": "PBEsol", "program": "our DFT code", "values": {"volume": 14.85, "a": 8.118, "b": 13.622, "c": 10.739}, "minus_measured": {"volume": -0.11, "a": -0.147, "b": 0.054, "c": 0.066}, "volume_above_measured_percent": -0.8, "vCPU_hours": 1.2, "longest_run": "Our DFT code, PBEsol single point (80 atoms, 36 k-points): 1.8 min on 16 vCPUs (AMD EPYC)"}, {"method": "PBEsol", "program": "VASP 6.6.1", "values": {"volume": 14.83, "a": 8.108, "b": 13.614, "c": 10.745}, "minus_measured": {"volume": -0.13, "a": -0.157, "b": 0.046, "c": 0.072}, "volume_above_measured_percent": -0.9}, {"method": "revPBE", "program": "our DFT code", "values": {"volume": 16.47, "a": 8.599, "b": 14.034, "c": 10.919}, "minus_measured": {"volume": 1.51, "a": 0.334, "b": 0.466, "c": 0.246}, "volume_above_measured_percent": 10.1, "vCPU_hours": 1.2, "longest_run": "Our DFT code, revPBE relaxation (80 atoms, 12 k-points, 9 steps): 84 s on 16 vCPUs (Intel Xeon)"}, {"method": "RPBE", "program": "our DFT code", "values": {"volume": 16.69, "a": 8.666, "b": 14.083, "c": 10.94}, "minus_measured": {"volume": 1.73, "a": 0.401, "b": 0.515, "c": 0.267}, "volume_above_measured_percent": 11.6, "vCPU_hours": 1.0, "longest_run": "Our DFT code, RPBE single point with band energies (80 atoms, 8 k-points, bands at 52 k-points): 98 s on 16 vCPUs (AMD EPYC)"}], "GGAs with dispersion forces": [{"method": "BEEF-vdW", "program": "VASP 6.6.1", "values": {"volume": 15.97, "a": 8.491, "b": 13.932, "c": 10.801}, "minus_measured": {"volume": 1.01, "a": 0.226, "b": 0.364, "c": 0.128}, "volume_above_measured_percent": 6.8}, {"method": "optB86b-vdW", "program": "VASP 6.6.1", "values": {"volume": 15.02, "a": 8.152, "b": 13.675, "c": 10.776}, "minus_measured": {"volume": 0.06, "a": -0.113, "b": 0.107, "c": 0.103}, "volume_above_measured_percent": 0.4}, {"method": "optB88-vdW", "program": "VASP 6.6.1", "values": {"volume": 15.22, "a": 8.219, "b": 13.748, "c": 10.772}, "minus_measured": {"volume": 0.26, "a": -0.046, "b": 0.18, "c": 0.099}, "volume_above_measured_percent": 1.7}, {"method": "PBE+D3", "program": "our DFT code", "values": {"volume": 15.09, "a": 8.192, "b": 13.693, "c": 10.76}, "minus_measured": {"volume": 0.13, "a": -0.073, "b": 0.125, "c": 0.087}, "volume_above_measured_percent": 0.9, "vCPU_hours": 1.4, "longest_run": "Our DFT code, PBE+D3 single point (80 atoms, 12 k-points, spin-polarised): 1.8 min on 16 vCPUs (AMD EPYC)"}, {"method": "rev-vdW-DF2", "program": "VASP 6.6.1", "values": {"volume": 15.1, "a": 8.18, "b": 13.714, "c": 10.767}, "minus_measured": {"volume": 0.14, "a": -0.085, "b": 0.146, "c": 0.094}, "volume_above_measured_percent": 0.9}, {"method": "revPBE+D3", "program": "our DFT code", "values": {"volume": 15.05, "a": 8.157, "b": 13.672, "c": 10.794}, "minus_measured": {"volume": 0.09, "a": -0.108, "b": 0.104, "c": 0.121}, "volume_above_measured_percent": 0.6, "vCPU_hours": 1.4, "longest_run": "Our DFT code, revPBE+D3 relaxation (80 atoms, 12 k-points, 8 steps): 2.5 min on 16 vCPUs (AMD EPYC)"}, {"method": "rVV10", "program": "VASP 6.6.1", "values": {"volume": 15.52, "a": 8.292, "b": 13.848, "c": 10.812}, "minus_measured": {"volume": 0.56, "a": 0.027, "b": 0.28, "c": 0.139}, "volume_above_measured_percent": 3.7}, {"method": "vdW-DF-cx", "program": "VASP 6.6.1", "values": {"volume": 14.84, "a": 8.072, "b": 13.614, "c": 10.805}, "minus_measured": {"volume": -0.12, "a": -0.193, "b": 0.046, "c": 0.132}, "volume_above_measured_percent": -0.8}, {"method": "vdW-DF2", "program": "VASP 6.6.1", "values": {"volume": 16.45, "a": 8.545, "b": 14.147, "c": 10.889}, "minus_measured": {"volume": 1.49, "a": 0.28, "b": 0.579, "c": 0.216}, "volume_above_measured_percent": 10.0}, {"method": "vdW-DF3-opt2", "program": "VASP 6.6.1", "values": {"volume": 14.96, "a": 8.141, "b": 13.677, "c": 10.75}, "minus_measured": {"volume": 0.0, "a": -0.124, "b": 0.109, "c": 0.077}, "volume_above_measured_percent": 0.0}], "meta-GGAs": [{"method": "LAK", "program": "VASP 6.6.1", "values": {"volume": 15.6, "a": 8.486, "b": 13.801, "c": 10.655}, "minus_measured": {"volume": 0.64, "a": 0.221, "b": 0.233, "c": -0.018}, "volume_above_measured_percent": 4.3}, {"method": "MS2", "program": "VASP 6.6.1", "values": {"volume": 14.94, "a": 8.227, "b": 13.594, "c": 10.686}, "minus_measured": {"volume": -0.02, "a": -0.038, "b": 0.026, "c": 0.013}, "volume_above_measured_percent": -0.2}, {"method": "revTPSS", "program": "VASP 6.6.1", "values": {"volume": 15.05, "a": 8.181, "b": 13.649, "c": 10.787}, "minus_measured": {"volume": 0.09, "a": -0.084, "b": 0.081, "c": 0.114}, "volume_above_measured_percent": 0.6}, {"method": "r²SCAN", "program": "our DFT code", "values": {"volume": 15.12, "a": 8.314, "b": 13.644, "c": 10.667}, "minus_measured": {"volume": 0.16, "a": 0.049, "b": 0.076, "c": -0.006}, "volume_above_measured_percent": 1.1, "vCPU_hours": 1.1, "longest_run": "Our DFT code, r²SCAN single point with band energies (80 atoms, 12 k-points, bands at 52 k-points): 63 s on 16 vCPUs (AMD EPYC)"}, {"method": "r²SCAN", "program": "VASP 6.6.1", "values": {"volume": 15.07, "a": 8.309, "b": 13.621, "c": 10.65}, "minus_measured": {"volume": 0.11, "a": 0.044, "b": 0.053, "c": -0.023}, "volume_above_measured_percent": 0.7}, {"method": "r²SCAN+D3", "program": "our DFT code", "values": {"volume": 14.83, "a": 8.225, "b": 13.559, "c": 10.639}, "minus_measured": {"volume": -0.13, "a": -0.04, "b": -0.009, "c": -0.034}, "volume_above_measured_percent": -0.9, "vCPU_hours": 0.96, "longest_run": "Our DFT code, r²SCAN+D3 single point with band energies (80 atoms, 12 k-points, bands at 52 k-points): 80 s on 16 vCPUs (AMD EPYC)"}, {"method": "r²SCAN+D4", "program": "our DFT code", "values": {"volume": 14.9, "a": 8.251, "b": 13.58, "c": 10.638}, "minus_measured": {"volume": -0.06, "a": -0.014, "b": 0.012, "c": -0.035}, "volume_above_measured_percent": -0.4, "vCPU_hours": 1.0, "longest_run": "Our DFT code, r²SCAN+D4 single point with band energies (80 atoms, 12 k-points, bands at 52 k-points): 66 s on 16 vCPUs (AMD EPYC)"}, {"method": "r²SCAN+rVV10", "program": "our DFT code", "values": {"volume": 14.79, "a": 8.202, "b": 13.553, "c": 10.645}, "minus_measured": {"volume": -0.17, "a": -0.063, "b": -0.015, "c": -0.028}, "volume_above_measured_percent": -1.1, "vCPU_hours": 1.4, "longest_run": "Our DFT code, r²SCAN+rVV10 single point (80 atoms, 36 k-points): 1.9 min on 16 vCPUs (AMD EPYC)"}, {"method": "SCAN", "program": "VASP 6.6.1", "values": {"volume": 14.95, "a": 8.256, "b": 13.615, "c": 10.64}, "minus_measured": {"volume": -0.01, "a": -0.009, "b": 0.047, "c": -0.033}, "volume_above_measured_percent": -0.1}], "hybrid functionals": [{"method": "B3LYP", "program": "our DFT code", "values": {"volume": 15.87, "a": 8.517, "b": 13.887, "c": 10.737}, "minus_measured": {"volume": 0.91, "a": 0.252, "b": 0.319, "c": 0.064}, "volume_above_measured_percent": 6.1, "vCPU_hours": 3.4, "longest_run": "Our DFT code, B3LYP relaxation (80 atoms, 4 k-points, 7 steps): 3.3 min on 32 vCPUs (Intel Xeon)"}, {"method": "HSE06", "program": "our DFT code", "values": {"volume": 15.21, "a": 8.347, "b": 13.669, "c": 10.664}, "minus_measured": {"volume": 0.25, "a": 0.082, "b": 0.101, "c": -0.009}, "volume_above_measured_percent": 1.7, "vCPU_hours": 4.2, "longest_run": "Our DFT code, HSE06 relaxation (80 atoms, 4 k-points, 6 steps): 3.5 min on 32 vCPUs (AMD EPYC)"}, {"method": "HSE06+D3", "program": "our DFT code", "values": {"volume": 14.49, "a": 8.147, "b": 13.458, "c": 10.574}, "minus_measured": {"volume": -0.47, "a": -0.118, "b": -0.11, "c": -0.099}, "volume_above_measured_percent": -3.1, "vCPU_hours": 5.3, "longest_run": "Our DFT code, HSE06+D3 relaxation (80 atoms, 4 k-points, 8 steps): 6.7 min on 32 vCPUs (AMD EPYC)"}, {"method": "HSEsol", "program": "our DFT code", "values": {"volume": 14.61, "a": 8.168, "b": 13.5, "c": 10.599}, "minus_measured": {"volume": -0.35, "a": -0.097, "b": -0.068, "c": -0.074}, "volume_above_measured_percent": -2.4, "vCPU_hours": 14, "longest_run": "Our DFT code, HSEsol relaxation (80 atoms, 4 k-points, 8 steps): 20 min on 32 vCPUs (AMD EPYC)"}, {"method": "PBE0", "program": "our DFT code", "values": {"volume": 15.19, "a": 8.338, "b": 13.665, "c": 10.662}, "minus_measured": {"volume": 0.23, "a": 0.073, "b": 0.097, "c": -0.011}, "volume_above_measured_percent": 1.5, "vCPU_hours": 2.8, "longest_run": "Our DFT code, PBE0 relaxation (80 atoms, 4 k-points, 6 steps): 2.1 min on 32 vCPUs (AMD EPYC)"}, {"method": "r²SCAN0", "program": "our DFT code", "values": {"volume": 14.85, "a": 8.294, "b": 13.546, "c": 10.577}, "minus_measured": {"volume": -0.11, "a": 0.029, "b": -0.022, "c": -0.096}, "volume_above_measured_percent": -0.7, "vCPU_hours": 3.8, "longest_run": "Our DFT code, r²SCAN0 relaxation (80 atoms, 4 k-points, 7 steps): 4.1 min on 32 vCPUs (Intel Xeon)"}, {"method": "r²SCANh", "program": "our DFT code", "values": {"volume": 15.02, "a": 8.304, "b": 13.61, "c": 10.63}, "minus_measured": {"volume": 0.06, "a": 0.039, "b": 0.042, "c": -0.043}, "volume_above_measured_percent": 0.4, "vCPU_hours": 3.4, "longest_run": "Our DFT code, r²SCANh relaxation (80 atoms, 4 k-points, 5 steps): 2.7 min on 32 vCPUs (AMD EPYC)"}]}, "without_a_value": [{"methods": ["HSE06 in VASP"], "why": "It gave no result. The cell is over our size limit for HSE06 in VASP, which counts its volume, electrons and k-points."}, {"methods": ["r²SCAN in ABINIT"]}, {"methods": ["r²SCAN-L in VASP"], "why": "Our set-up doesn't run it."}, {"methods": ["OFR2 in VASP"], "why": "Our set-up doesn't run it."}]}